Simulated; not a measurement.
{"formula": "GaF3", "space_group": "R-3c", "property": "cell", "units": {"volume": "Å³ per atom", "a": "Å", "c": "Å"}, "notes": ["The measured volume is a single paper's, mostly at room temperature, and other papers' can differ from it by 1 or 2%.", "A calculated cell leaves out zero-point and thermal expansion, unless its method names them.", "The starting structure is a measured one from the Crystallography Open Database, with 8 atoms in the primitive cell.", "A method without structure_from relaxed the crystal itself. Its time sums all of its runs on this crystal, with any search of magnetic orders. A method with structure_from starts from that ground state, whose runs its time leaves out, and so does one with relaxed_again_from, which then relaxes the crystal by its own method. Runs on elements and free atoms, which many crystals share, are mostly left out too. Machines differ, so like runs' times can differ severalfold. K-points are counted before symmetry."], "measured": [{"quantity": "volume", "value": 11.78, "conditions": "at an unlisted temperature", "source": "Zeitschrift für Kristallographie - New Crystal Structures 216, 18, 2001; COD 8100893"}, {"quantity": "a", "value": 5.012, "conditions": "at an unlisted temperature", "source": "Zeitschrift für Kristallographie - New Crystal Structures 216, 18, 2001; COD 8100893"}, {"quantity": "c", "value": 12.99, "conditions": "at an unlisted temperature", "source": "Zeitschrift für Kristallographie - New Crystal Structures 216, 18, 2001; COD 8100893"}], "calculated": {"learned potentials": [{"method": "MACE-MPA-0 (a learned potential that was trained on PBE), at its own relaxed structure and not DFT's", "program": "UPET 0.3.1; MACE 0.3.16; ASE 3.30", "calculation": "a look by learned potentials", "values": {"volume": 12.47}, "minus_measured": {"volume": 0.69}, "vCPU_hours": 0.29, "longest_run": "The learned potentials MACE-MPA-0, PET-MAD, PET-OMat and PET-OMATPES, relaxation in each (40 atoms): 52 s on 4 vCPUs (AMD EPYC)", "time_is_shared_with": ["PET-MAD", "PET-OMATPES", "PET-OMat"]}, {"method": "PET-MAD (a learned potential that was trained on r²SCAN), at its own relaxed structure and not DFT's", "program": "UPET 0.3.1; MACE 0.3.16; ASE 3.30", "calculation": "a look by learned potentials", "values": {"volume": 11.45}, "minus_measured": {"volume": -0.33}, "vCPU_hours": 0.29, "longest_run": "The learned potentials MACE-MPA-0, PET-MAD, PET-OMat and PET-OMATPES, relaxation in each (40 atoms): 52 s on 4 vCPUs (AMD EPYC)", "time_is_shared_with": ["PET-OMATPES", "PET-OMat", "MACE-MPA-0"]}, {"method": "PET-OMat (a learned potential that was trained on PBE), at its own relaxed structure and not DFT's", "program": "UPET 0.3.1; MACE 0.3.16; ASE 3.30", "calculation": "a look by learned potentials", "values": {"volume": 12.46}, "minus_measured": {"volume": 0.68}, "vCPU_hours": 0.29, "longest_run": "The learned potentials MACE-MPA-0, PET-MAD, PET-OMat and PET-OMATPES, relaxation in each (40 atoms): 52 s on 4 vCPUs (AMD EPYC)", "time_is_shared_with": ["PET-MAD", "PET-OMATPES", "MACE-MPA-0"]}, {"method": "PET-OMATPES (a learned potential that was trained on r²SCAN), at its own relaxed structure and not DFT's", "program": "UPET 0.3.1; MACE 0.3.16; ASE 3.30", "calculation": "a look by learned potentials", "values": {"volume": 11.5}, "minus_measured": {"volume": -0.28}, "vCPU_hours": 0.29, "longest_run": "The learned potentials MACE-MPA-0, PET-MAD, PET-OMat and PET-OMATPES, relaxation in each (40 atoms): 52 s on 4 vCPUs (AMD EPYC)", "time_is_shared_with": ["PET-MAD", "PET-OMat", "MACE-MPA-0"]}], "the local density approximation": [{"method": "LDA", "program": "our DFT code", "values": {"volume": 10.89, "a": 4.818, "c": 12.995}, "minus_measured": {"volume": -0.89, "a": -0.194, "c": 0.005}, "volume_above_measured_percent": -7.5, "vCPU_hours": 0.028, "longest_run": "Our DFT code, LDA relaxation (8 atoms, 100 k-points, 7 steps): 8 s on 4 vCPUs (AMD EPYC)"}], "GGAs": [{"method": "AM05", "program": "VASP 6.6.1", "values": {"volume": 12.29, "a": 5.094, "c": 13.127}, "minus_measured": {"volume": 0.51, "a": 0.082, "c": 0.137}, "volume_above_measured_percent": 4.4}, {"method": "BLYP", "program": "our DFT code", "values": {"volume": 12.98, "a": 5.198, "c": 13.315}, "minus_measured": {"volume": 1.2, "a": 0.186, "c": 0.325}, "volume_above_measured_percent": 10.3, "vCPU_hours": 0.036, "longest_run": "Our DFT code, BLYP relaxation (8 atoms, 100 k-points, 8 steps): 12 s on 4 vCPUs (AMD EPYC)"}, {"method": "PBE", "program": "VASP 6.6.1", "values": {"volume": 12.57, "a": 5.125, "c": 13.255}, "minus_measured": {"volume": 0.79, "a": 0.113, "c": 0.265}, "volume_above_measured_percent": 6.7}, {"method": "PBE", "program": "our DFT code", "values": {"volume": 12.51, "a": 5.114, "c": 13.256}, "minus_measured": {"volume": 0.73, "a": 0.102, "c": 0.266}, "volume_above_measured_percent": 6.3, "vCPU_hours": 0.026, "longest_run": "Our DFT code, PBE relaxation (8 atoms, 100 k-points, 8 steps): 8 s on 4 vCPUs (AMD EPYC)"}, {"method": "PBEsol", "program": "our DFT code", "values": {"volume": 11.77, "a": 4.987, "c": 13.119}, "minus_measured": {"volume": -0.01, "a": -0.025, "c": 0.129}, "volume_above_measured_percent": 0.0, "vCPU_hours": 0.026, "longest_run": "Our DFT code, PBEsol relaxation (8 atoms, 100 k-points, 6 steps): 9 s on 4 vCPUs (AMD EPYC)"}, {"method": "PBEsol", "program": "VASP 6.6.1", "values": {"volume": 11.83, "a": 4.996, "c": 13.131}, "minus_measured": {"volume": 0.05, "a": -0.016, "c": 0.141}, "volume_above_measured_percent": 0.4}, {"method": "revPBE", "program": "our DFT code", "values": {"volume": 13.18, "a": 5.23, "c": 13.354}, "minus_measured": {"volume": 1.4, "a": 0.218, "c": 0.364}, "volume_above_measured_percent": 12.0, "vCPU_hours": 0.046, "longest_run": "Our DFT code, revPBE relaxation (8 atoms, 100 k-points, 9 steps): 18 s on 4 vCPUs (AMD EPYC)"}, {"method": "RPBE", "program": "our DFT code", "values": {"volume": 13.3, "a": 5.247, "c": 13.39}, "minus_measured": {"volume": 1.52, "a": 0.235, "c": 0.4}, "volume_above_measured_percent": 13.0, "vCPU_hours": 0.044, "longest_run": "Our DFT code, RPBE relaxation (8 atoms, 100 k-points, 9 steps): 14 s on 4 vCPUs (AMD EPYC)"}], "GGAs with dispersion forces": [{"method": "BEEF-vdW", "program": "VASP 6.6.1", "values": {"volume": 12.49, "a": 5.09, "c": 13.367}, "minus_measured": {"volume": 0.71, "a": 0.078, "c": 0.377}, "volume_above_measured_percent": 6.1}, {"method": "optB86b-vdW", "program": "VASP 6.6.1", "values": {"volume": 11.51, "a": 4.903, "c": 13.266}, "minus_measured": {"volume": -0.27, "a": -0.109, "c": 0.276}, "volume_above_measured_percent": -2.3}, {"method": "optB88-vdW", "program": "VASP 6.6.1", "values": {"volume": 11.56, "a": 4.911, "c": 13.29}, "minus_measured": {"volume": -0.22, "a": -0.101, "c": 0.3}, "volume_above_measured_percent": -1.8}, {"method": "PBE+D3", "program": "our DFT code", "values": {"volume": 11.98, "a": 5.003, "c": 13.261}, "minus_measured": {"volume": 0.2, "a": -0.009, "c": 0.271}, "volume_above_measured_percent": 1.7, "vCPU_hours": 0.033, "longest_run": "Our DFT code, PBE+D3 relaxation (8 atoms, 100 k-points, 5 steps): 11 s on 4 vCPUs (Intel Xeon)"}, {"method": "rev-vdW-DF2", "program": "VASP 6.6.1", "values": {"volume": 11.67, "a": 4.938, "c": 13.26}, "minus_measured": {"volume": -0.11, "a": -0.074, "c": 0.27}, "volume_above_measured_percent": -0.9}, {"method": "revPBE+D3", "program": "our DFT code", "values": {"volume": 12.13, "a": 5.021, "c": 13.334}, "minus_measured": {"volume": 0.35, "a": 0.009, "c": 0.344}, "volume_above_measured_percent": 3.0, "vCPU_hours": 0.029, "longest_run": "Our DFT code, revPBE+D3 single point (8 atoms, 100 k-points, spin-polarised): 7 s on 4 vCPUs (AMD EPYC)"}, {"method": "rVV10", "program": "VASP 6.6.1", "values": {"volume": 11.77, "a": 4.941, "c": 13.358}, "minus_measured": {"volume": -0.01, "a": -0.071, "c": 0.368}, "volume_above_measured_percent": -0.1}, {"method": "vdW-DF-cx", "program": "VASP 6.6.1", "values": {"volume": 11.61, "a": 4.931, "c": 13.23}, "minus_measured": {"volume": -0.17, "a": -0.081, "c": 0.24}, "volume_above_measured_percent": -1.4}, {"method": "vdW-DF2", "program": "VASP 6.6.1", "values": {"volume": 12.38, "a": 5.047, "c": 13.471}, "minus_measured": {"volume": 0.6, "a": 0.035, "c": 0.481}, "volume_above_measured_percent": 5.1}, {"method": "vdW-DF3-opt2", "program": "VASP 6.6.1", "values": {"volume": 11.52, "a": 4.91, "c": 13.244}, "minus_measured": {"volume": -0.26, "a": -0.102, "c": 0.254}, "volume_above_measured_percent": -2.2}], "meta-GGAs": [{"method": "LAK", "program": "VASP 6.6.1", "values": {"volume": 11.55, "a": 4.926, "c": 13.198}, "minus_measured": {"volume": -0.23, "a": -0.086, "c": 0.208}, "volume_above_measured_percent": -1.9}, {"method": "MS2", "program": "VASP 6.6.1", "values": {"volume": 11.72, "a": 4.977, "c": 13.11}, "minus_measured": {"volume": -0.06, "a": -0.035, "c": 0.12}, "volume_above_measured_percent": -0.5}, {"method": "OFR2", "program": "VASP 6.6.1", "values": {"volume": 11.37, "a": 4.898, "c": 13.138}, "minus_measured": {"volume": -0.41, "a": -0.114, "c": 0.148}, "volume_above_measured_percent": -3.4}, {"method": "revTPSS", "program": "VASP 6.6.1", "values": {"volume": 12.23, "a": 5.069, "c": 13.183}, "minus_measured": {"volume": 0.45, "a": 0.057, "c": 0.193}, "volume_above_measured_percent": 3.8}, {"method": "r²SCAN", "program": "our DFT code", "values": {"volume": 11.53, "a": 4.937, "c": 13.103}, "minus_measured": {"volume": -0.25, "a": -0.075, "c": 0.113}, "volume_above_measured_percent": -2.1, "vCPU_hours": 0.03, "longest_run": "Our DFT code, r²SCAN relaxation (8 atoms, 100 k-points, 6 steps): 7 s on 4 vCPUs (AMD EPYC)"}, {"method": "r²SCAN", "program": "VASP 6.6.1", "values": {"volume": 11.58, "a": 4.944, "c": 13.133}, "minus_measured": {"volume": -0.2, "a": -0.068, "c": 0.143}, "volume_above_measured_percent": -1.6}, {"method": "r²SCAN", "program": "ABINIT 10.8.3", "values": {"volume": 11.6, "a": 4.949, "c": 13.127}, "minus_measured": {"volume": -0.18, "a": -0.063, "c": 0.137}, "volume_above_measured_percent": -1.5}, {"method": "r²SCAN+D3", "program": "our DFT code", "values": {"volume": 11.32, "a": 4.891, "c": 13.105}, "minus_measured": {"volume": -0.46, "a": -0.121, "c": 0.115}, "volume_above_measured_percent": -3.9, "vCPU_hours": 0.044, "longest_run": "Our DFT code, r²SCAN+D3 relaxation (8 atoms, 100 k-points, 5 steps): 12 s on 4 vCPUs (AMD EPYC)"}, {"method": "r²SCAN+D4", "program": "our DFT code", "values": {"volume": 11.29, "a": 4.886, "c": 13.107}, "minus_measured": {"volume": -0.49, "a": -0.126, "c": 0.117}, "volume_above_measured_percent": -4.1, "vCPU_hours": 0.046, "longest_run": "Our DFT code, r²SCAN+D4 relaxation (8 atoms, 100 k-points, 6 steps): 16 s on 4 vCPUs (AMD EPYC)"}, {"method": "r²SCAN+rVV10", "program": "our DFT code", "values": {"volume": 11.13, "a": 4.848, "c": 13.12}, "minus_measured": {"volume": -0.65, "a": -0.164, "c": 0.13}, "volume_above_measured_percent": -5.5, "vCPU_hours": 0.067, "longest_run": "Our DFT code, r²SCAN+rVV10 relaxation (8 atoms, 100 k-points, 6 steps): 28 s on 4 vCPUs (AMD EPYC)"}, {"method": "r²SCAN-L", "program": "VASP 6.6.1", "values": {"volume": 11.71, "a": 4.967, "c": 13.158}, "minus_measured": {"volume": -0.07, "a": -0.045, "c": 0.168}, "volume_above_measured_percent": -0.5}], "hybrid functionals": [{"method": "B3LYP", "program": "our DFT code", "values": {"volume": 12.57, "a": 5.149, "c": 13.142}, "minus_measured": {"volume": 0.79, "a": 0.137, "c": 0.152}, "volume_above_measured_percent": 6.8, "vCPU_hours": 0.22, "longest_run": "Our DFT code, B3LYP relaxation (8 atoms, 50 k-points, 8 steps): 33 s on 16 vCPUs (AMD EPYC)"}, {"method": "HSE06", "program": "our DFT code", "values": {"volume": 12.21, "a": 5.084, "c": 13.091}, "minus_measured": {"volume": 0.43, "a": 0.072, "c": 0.101}, "volume_above_measured_percent": 3.7, "vCPU_hours": 0.78, "longest_run": "Our DFT code, HSE06 relaxation (8 atoms, 50 k-points, 5 steps): 2.6 min on 16 vCPUs (AMD EPYC)"}, {"method": "HSE06", "program": "VASP 6.6.1", "values": {"volume": 12.25, "a": 5.091, "c": 13.095}, "minus_measured": {"volume": 0.47, "a": 0.079, "c": 0.105}, "volume_above_measured_percent": 4.0}, {"method": "HSE06+D3", "program": "our DFT code", "values": {"volume": 11.64, "a": 4.964, "c": 13.092}, "minus_measured": {"volume": -0.14, "a": -0.048, "c": 0.102}, "volume_above_measured_percent": -1.1, "vCPU_hours": 0.32, "longest_run": "Our DFT code, HSE06+D3 relaxation (8 atoms, 50 k-points, 5 steps): 42 s on 16 vCPUs (AMD EPYC)"}, {"method": "HSEsol", "program": "our DFT code", "values": {"volume": 11.67, "a": 4.991, "c": 12.984}, "minus_measured": {"volume": -0.11, "a": -0.021, "c": -0.006}, "volume_above_measured_percent": -0.9, "vCPU_hours": 0.23, "longest_run": "Our DFT code, HSEsol relaxation (8 atoms, 50 k-points, 6 steps): 34 s on 16 vCPUs (AMD EPYC)"}, {"method": "PBE0", "program": "our DFT code", "values": {"volume": 12.19, "a": 5.081, "c": 13.089}, "minus_measured": {"volume": 0.41, "a": 0.069, "c": 0.099}, "volume_above_measured_percent": 3.6, "vCPU_hours": 0.18, "longest_run": "Our DFT code, PBE0 relaxation (8 atoms, 50 k-points, 5 steps): 27 s on 16 vCPUs (AMD EPYC)"}, {"method": "r²SCAN0", "program": "our DFT code", "values": {"volume": 11.49, "a": 4.95, "c": 12.999}, "minus_measured": {"volume": -0.29, "a": -0.062, "c": 0.009}, "volume_above_measured_percent": -2.4, "vCPU_hours": 0.25, "longest_run": "Our DFT code, r²SCAN0 relaxation (8 atoms, 50 k-points, 6 steps): 37 s on 16 vCPUs (AMD EPYC)"}, {"method": "r²SCANh", "program": "our DFT code", "values": {"volume": 11.45, "a": 4.928, "c": 13.069}, "minus_measured": {"volume": -0.33, "a": -0.084, "c": 0.079}, "volume_above_measured_percent": -2.7, "vCPU_hours": 0.27, "longest_run": "Our DFT code, r²SCANh relaxation (8 atoms, 50 k-points, 4 steps): 32 s on 16 vCPUs (AMD EPYC)"}]}, "without_a_value": [{"methods": ["SCAN in VASP"], "why": "It gave no result. The electrons did not reach self-consistency."}]}